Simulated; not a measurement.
{"formula": "TiOCl", "space_group": "Pmmn", "property": "magnetic order and moments", "units": {}, "notes": ["The measured volume is a single paper's, mostly at room temperature, and other papers' can differ from it by 1 or 2%.", "The starting structure is a measured one from the Crystallography Open Database, with 6 atoms in the primitive cell.", "The ground states with a U are in r²SCAN+U+rVV10 (U = 1.4 eV on Ti).", "Each ground state has the lowest of a few collinear magnetic orders, which needn't be the real crystal's.", "A method without structure_from relaxed the crystal itself. Its time sums all of its runs on this crystal, with any search of magnetic orders. A method with structure_from starts from that ground state, whose runs its time leaves out, and so does one with relaxed_again_from, which then relaxes the crystal by its own method. Runs on elements and free atoms, which many crystals share, are mostly left out too. Machines differ, so like runs' times can differ severalfold. K-points are counted before symmetry."], "notes_on_several_methods": [{"methods": ["BLYP, among collinear orders", "revPBE, among collinear orders", "RPBE, among collinear orders", "BEEF-vdW, among collinear orders", "vdW-DF2, among collinear orders"], "note": "The ground state's runs didn't search the filling of the open d or f shell, so a state of lower energy, perhaps with a gap, may have been missed."}], "caution": "Some of these results are doubtful; see the notes after them.", "measured": [{"quantity": "magnetic order", "value": "none", "conditions": "a spin-Peierls singlet state, dimerised below 66 K, by magnetic susceptibility, on coaligned single crystals", "source": "Rotundu et al., arXiv:1710.02632, 2017"}], "calculated": {"the local density approximation": [{"method": "LDA, among collinear orders", "program": "our DFT code", "values": {"magnetic order": "none"}, "volume_above_measured_percent": -11.1, "vCPU_hours": 0.22, "longest_run": "Our DFT code, LDA relaxation (6 atoms, 384 k-points, 9 steps): 31 s on 4 vCPUs (Intel Xeon)"}], "GGAs": [{"method": "BLYP, among collinear orders", "program": "our DFT code", "qualified_as": {"magnetic order": "undecided"}, "caution": "Some of these results are doubtful; see the notes after them.", "values": {"magnetic order": "antiferromagnetic"}, "volume_above_measured_percent": 77.8, "vCPU_hours": 1.9, "longest_run": "Our DFT code, BLYP relaxation (6 atoms, 378 k-points, 29 steps): 2.3 min on 4 vCPUs (Intel Xeon)"}, {"method": "PBE, among collinear orders", "program": "our DFT code", "values": {"magnetic order": "none"}, "volume_above_measured_percent": 10.2, "vCPU_hours": 1.6, "longest_run": "Our DFT code, PBE relaxation (12 atoms, 196 k-points, spin-polarised, 12 steps): 60 s on 16 vCPUs (Intel Xeon)"}, {"method": "PBEsol, among collinear orders", "program": "our DFT code", "values": {"magnetic order": "none"}, "volume_above_measured_percent": -0.7, "vCPU_hours": 0.26, "longest_run": "Our DFT code, PBEsol relaxation (6 atoms, 378 k-points, 10 steps): 29 s on 4 vCPUs (Intel Xeon)"}, {"method": "revPBE, among collinear orders", "program": "our DFT code", "qualified_as": {"magnetic order": "undecided"}, "caution": "Some of these results are doubtful; see the notes after them.", "values": {"magnetic order": "antiferromagnetic"}, "volume_above_measured_percent": 29.6, "vCPU_hours": 1.5, "longest_run": "Our DFT code, revPBE relaxation (6 atoms, 378 k-points, 13 steps): 53 s on 4 vCPUs (Intel Xeon)"}, {"method": "RPBE, among collinear orders", "program": "our DFT code", "qualified_as": {"magnetic order": "undecided"}, "caution": "Some of these results are doubtful; see the notes after them.", "values": {"magnetic order": "antiferromagnetic"}, "volume_above_measured_percent": 20.4, "vCPU_hours": 2.3, "longest_run": "Our DFT code, RPBE relaxation (24 atoms, 80 k-points, spin-polarised, 19 steps): 61 s on 16 vCPUs (AMD EPYC)"}], "GGAs with dispersion forces": [{"method": "BEEF-vdW, among collinear orders", "program": "VASP 6.6.1", "qualified_as": {"magnetic order": "undecided"}, "values": {"magnetic order": "ferromagnetic"}, "volume_above_measured_percent": 5.9}, {"method": "optB86b-vdW, among collinear orders", "program": "VASP 6.6.1", "values": {"magnetic order": "none"}, "volume_above_measured_percent": -5.4}, {"method": "optB88-vdW, among collinear orders", "program": "VASP 6.6.1", "values": {"magnetic order": "none"}, "volume_above_measured_percent": -4.5}, {"method": "PBE+D3, among collinear orders", "program": "our DFT code", "values": {"magnetic order": "none"}, "volume_above_measured_percent": -6.3, "vCPU_hours": 0.37, "longest_run": "Our DFT code, PBE+D3 relaxation (6 atoms, 378 k-points, 9 steps): 24 s on 4 vCPUs (Intel Xeon)"}, {"method": "rev-vdW-DF2, among collinear orders", "program": "VASP 6.6.1", "values": {"magnetic order": "none"}, "volume_above_measured_percent": -5.1}, {"method": "revPBE+D3, among collinear orders", "program": "our DFT code", "values": {"magnetic order": "none"}, "volume_above_measured_percent": -8.6, "vCPU_hours": 1.4, "longest_run": "Our DFT code, revPBE+D3 relaxation (12 atoms, 200 k-points, spin-polarised, 15 steps): 64 s on 16 vCPUs (Intel Xeon)"}, {"method": "rVV10, among collinear orders", "program": "VASP 6.6.1", "values": {"magnetic order": "none"}, "volume_above_measured_percent": -4.0}, {"method": "vdW-DF-cx, among collinear orders", "program": "VASP 6.6.1", "values": {"magnetic order": "none"}, "volume_above_measured_percent": -4.7}, {"method": "vdW-DF2, among collinear orders", "program": "VASP 6.6.1", "values": {"magnetic order": "antiferromagnetic"}, "volume_above_measured_percent": 6.4}, {"method": "vdW-DF3-opt2, among collinear orders", "program": "VASP 6.6.1", "values": {"magnetic order": "none"}, "volume_above_measured_percent": -6.3}], "meta-GGAs": [{"method": "LAK, among collinear orders", "program": "VASP 6.6.1", "values": {"magnetic order": "antiferromagnetic"}, "volume_above_measured_percent": 2.2}, {"method": "MS2, among collinear orders", "program": "VASP 6.6.1", "values": {"magnetic order": "antiferromagnetic"}, "volume_above_measured_percent": 6.2}, {"method": "revTPSS, among collinear orders", "program": "VASP 6.6.1", "caution": "Some of these results are doubtful; see the notes after them.", "values": {"magnetic order": "none"}, "volume_above_measured_percent": 18.5}, {"method": "r²SCAN+D3, among collinear orders", "program": "our DFT code", "values": {"magnetic order": "antiferromagnetic"}, "volume_above_measured_percent": -1.4, "vCPU_hours": 1.1, "longest_run": "Our DFT code, r²SCAN+D3 relaxation (6 atoms, 378 k-points, spin-polarised, 18 steps): 65 s on 16 vCPUs (Intel Xeon)"}, {"method": "r²SCAN+D4, among collinear orders", "program": "our DFT code", "values": {"magnetic order": "antiferromagnetic"}, "volume_above_measured_percent": 0.3, "vCPU_hours": 1.9, "longest_run": "Our DFT code, r²SCAN+D4 relaxation (12 atoms, 192 k-points, spin-polarised, 15 steps): 71 s on 16 vCPUs (Intel Xeon)"}, {"method": "r²SCAN+rVV10, among collinear orders", "program": "our DFT code", "values": {"magnetic order": "antiferromagnetic"}, "volume_above_measured_percent": -1.2, "vCPU_hours": 24, "longest_run": "Our DFT code, r²SCAN+rVV10 relaxation (24 atoms, 112 k-points, spin-polarised, 16 steps): 22 min on 32 vCPUs (AMD EPYC)"}, {"method": "r²SCAN, among collinear orders", "program": "our DFT code", "values": {"magnetic order": "antiferromagnetic"}, "volume_above_measured_percent": 3.4, "vCPU_hours": 2.4, "longest_run": "Our DFT code, r²SCAN relaxation (12 atoms, 440 k-points, spin-polarised, 14 steps): 1.9 min on 16 vCPUs (Intel Xeon)"}, {"method": "r²SCAN, among collinear orders", "program": "VASP 6.6.1", "values": {"magnetic order": "antiferromagnetic"}, "volume_above_measured_percent": 3.2}, {"method": "SCAN, among collinear orders", "program": "VASP 6.6.1", "values": {"magnetic order": "antiferromagnetic"}, "volume_above_measured_percent": 1.8}], "functionals with a Hubbard U": [{"method": "r²SCAN+U+rVV10, among collinear orders", "program": "our DFT code", "values": {"magnetic order": "antiferromagnetic"}, "volume_above_measured_percent": 0.4, "vCPU_hours": 1.4, "longest_run": "Our DFT code, r²SCAN+U+rVV10 search for the lowest filling of the orbitals (6 atoms, 30 k-points, spin-polarised, light settings): 2.4 min on 4 vCPUs (AMD EPYC)"}], "hybrid functionals": [{"method": "B3LYP, among a few collinear orders from r²SCAN's search", "program": "our DFT code", "qualified_as": {"magnetic order": "undecided"}, "caution": "Some of these results are doubtful; see the notes after them.", "values": {"magnetic order": "antiferromagnetic"}, "volume_above_measured_percent": 54.8, "vCPU_hours": 6.6, "longest_run": "Our DFT code, B3LYP relaxation (12 atoms, 54 k-points, spin-polarised, 19 steps): 7.5 min on 16 vCPUs (Intel Xeon)"}, {"method": "HSE06+D3, among a few collinear orders from r²SCAN's search", "program": "our DFT code", "values": {"magnetic order": "antiferromagnetic"}, "volume_above_measured_percent": -3.4, "vCPU_hours": 26, "longest_run": "Our DFT code, r²SCAN+rVV10 relaxation (24 atoms, 112 k-points, spin-polarised, 16 steps): 22 min on 32 vCPUs (AMD EPYC)"}, {"method": "HSEsol, among a few collinear orders from r²SCAN's search", "program": "our DFT code", "values": {"magnetic order": "antiferromagnetic"}, "volume_above_measured_percent": 4.5, "vCPU_hours": 13, "longest_run": "Our DFT code, HSEsol relaxation (12 atoms, 54 k-points, spin-polarised, 8 steps): 23 min on 16 vCPUs (Intel Xeon)"}, {"method": "PBE0, among a few collinear orders from r²SCAN's search", "program": "our DFT code", "qualified_as": {"magnetic order": "its energy against the other sort of order wasn't established"}, "values": {"magnetic order": "antiferromagnetic"}, "volume_above_measured_percent": 12.5, "vCPU_hours": 4.6, "longest_run": "Our DFT code, PBE0 relaxation (12 atoms, 54 k-points, spin-polarised, 11 steps): 2.5 min on 16 vCPUs (AMD EPYC)"}, {"method": "r²SCAN0, among a few collinear orders from r²SCAN's search", "program": "our DFT code", "values": {"magnetic order": "antiferromagnetic"}, "volume_above_measured_percent": 3.7, "vCPU_hours": 4.9, "longest_run": "Our DFT code, r²SCAN0 relaxation (12 atoms, 54 k-points, spin-polarised, 8 steps): 3.1 min on 16 vCPUs (Intel Xeon)"}, {"method": "r²SCANh, among a few collinear orders from r²SCAN's search", "program": "our DFT code", "values": {"magnetic order": "antiferromagnetic"}, "volume_above_measured_percent": 3.6, "vCPU_hours": 3.8, "longest_run": "Our DFT code, r²SCAN relaxation (12 atoms, 440 k-points, spin-polarised, 14 steps): 1.9 min on 16 vCPUs (Intel Xeon)"}]}, "without_a_value": [{"methods": ["AM05 in VASP"], "why": "It gave no result. The electrons did not reach self-consistency."}, {"methods": ["OFR2 in VASP"], "why": "Our set-up doesn't run it."}], "notes_on_the_results": {"notes_on_several_methods": [{"methods": ["BLYP, among collinear orders", "revPBE, among collinear orders", "RPBE, among collinear orders", "revTPSS, among collinear orders", "B3LYP, among a few collinear orders from r²SCAN's search"], "note": "Its relaxation moved far from the starting structure, so its bonding may differ from the real crystal's."}, {"methods": ["BLYP, among collinear orders", "revPBE, among collinear orders", "RPBE, among collinear orders", "B3LYP, among a few collinear orders from r²SCAN's search"], "note": "Its layers, chains or molecules are all but unbound in this functional, so its volume probably depends on where the relaxation stopped."}]}}